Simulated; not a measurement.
{"formula": "Na2Se", "space_group": "Fm-3m", "property": "cell", "units": {"volume": "Å³ per atom", "a": "Å"}, "notes": ["The measured volume is a single paper's, mostly at room temperature, and other papers' can differ from it by 1 or 2%.", "A calculated cell leaves out zero-point and thermal expansion, unless its method names them.", "The starting structure is a measured one from the Crystallography Open Database, with 3 atoms in the primitive cell.", "A method without structure_from relaxed the crystal itself. Its time sums all of its runs on this crystal, with any search of magnetic orders. A method with structure_from starts from that ground state, whose runs its time leaves out, and so does one with relaxed_again_from, which then relaxes the crystal by its own method. Runs on elements and free atoms, which many crystals share, are mostly left out too. Machines differ, so like runs' times can differ severalfold. K-points are counted before symmetry."], "measured": [{"quantity": "volume", "value": 26.31, "conditions": "at an unlisted temperature", "source": "Zintl et al., Zeitschrift für Elektrochemie und angewandte physikalische Chemie 40, 588, 1934; COD 1011378", "remark": "Cells that old were often given in kX units, and so may be 0.2% too short."}, {"quantity": "a", "value": 6.809, "conditions": "at an unlisted temperature", "source": "Zintl et al., Zeitschrift für Elektrochemie und angewandte physikalische Chemie 40, 588, 1934; COD 1011378"}], "calculated": {"the local density approximation": [{"method": "LDA", "program": "our DFT code", "values": {"volume": 24.45, "a": 6.645}, "minus_measured": {"volume": -1.86, "a": -0.164}, "volume_above_measured_percent": -7.1, "vCPU_hours": 0.011, "longest_run": "Our DFT code, LDA relaxation (3 atoms, 5×5×5 k-mesh, 4 steps): 3 s on 4 vCPUs (Intel Xeon)"}], "GGAs": [{"method": "AM05", "program": "VASP 6.6.1", "values": {"volume": 26.54, "a": 6.829}, "minus_measured": {"volume": 0.23, "a": 0.02}, "volume_above_measured_percent": 0.9}, {"method": "BLYP", "program": "our DFT code", "values": {"volume": 27.54, "a": 6.914}, "minus_measured": {"volume": 1.23, "a": 0.105}, "volume_above_measured_percent": 4.7, "vCPU_hours": 0.014, "longest_run": "Our DFT code, BLYP relaxation (3 atoms, 5×5×5 k-mesh, 5 steps): 5 s on 4 vCPUs (Intel Xeon)"}, {"method": "PBE", "program": "VASP 6.6.1", "values": {"volume": 26.81, "a": 6.852}, "minus_measured": {"volume": 0.5, "a": 0.043}, "volume_above_measured_percent": 1.9}, {"method": "PBE", "program": "our DFT code", "values": {"volume": 26.76, "a": 6.848}, "minus_measured": {"volume": 0.45, "a": 0.039}, "volume_above_measured_percent": 1.7, "vCPU_hours": 0.012, "longest_run": "Our DFT code, PBE relaxation (3 atoms, 5×5×5 k-mesh, 4 steps): 3 s on 4 vCPUs (Intel Xeon)"}, {"method": "PBEsol", "program": "our DFT code", "values": {"volume": 25.9, "a": 6.773}, "minus_measured": {"volume": -0.41, "a": -0.036}, "volume_above_measured_percent": -1.6, "vCPU_hours": 0.01, "longest_run": "Our DFT code, PBEsol single point (3 atoms, 5×5×5 k-mesh, spin-polarised): 2 s on 4 vCPUs (Intel Xeon)"}, {"method": "PBEsol", "program": "VASP 6.6.1", "values": {"volume": 25.96, "a": 6.779}, "minus_measured": {"volume": -0.35, "a": -0.03}, "volume_above_measured_percent": -1.3}, {"method": "revPBE", "program": "our DFT code", "values": {"volume": 27.99, "a": 6.951}, "minus_measured": {"volume": 1.68, "a": 0.142}, "volume_above_measured_percent": 6.4, "vCPU_hours": 0.016, "longest_run": "Our DFT code, revPBE relaxation (3 atoms, 5×5×5 k-mesh, 5 steps): 6 s on 4 vCPUs (Intel Xeon)"}, {"method": "RPBE", "program": "our DFT code", "values": {"volume": 28.15, "a": 6.964}, "minus_measured": {"volume": 1.84, "a": 0.155}, "volume_above_measured_percent": 7.0, "vCPU_hours": 0.014, "longest_run": "Our DFT code, RPBE relaxation (3 atoms, 5×5×5 k-mesh, 5 steps): 5 s on 4 vCPUs (Intel Xeon)"}], "GGAs with dispersion forces": [{"method": "BEEF-vdW", "program": "VASP 6.6.1", "values": {"volume": 27.05, "a": 6.873}, "minus_measured": {"volume": 0.74, "a": 0.064}, "volume_above_measured_percent": 2.8}, {"method": "optB86b-vdW", "program": "VASP 6.6.1", "values": {"volume": 26.2, "a": 6.8}, "minus_measured": {"volume": -0.11, "a": -0.009}, "volume_above_measured_percent": -0.4}, {"method": "optB88-vdW", "program": "VASP 6.6.1", "values": {"volume": 26.18, "a": 6.798}, "minus_measured": {"volume": -0.13, "a": -0.011}, "volume_above_measured_percent": -0.5}, {"method": "PBE+D3", "program": "our DFT code", "values": {"volume": 25.14, "a": 6.707}, "minus_measured": {"volume": -1.17, "a": -0.102}, "volume_above_measured_percent": -4.4, "vCPU_hours": 0.013, "longest_run": "Our DFT code, PBE+D3 relaxation (3 atoms, 5×5×5 k-mesh, 4 steps): 3 s on 4 vCPUs (Intel Xeon)"}, {"method": "rev-vdW-DF2", "program": "VASP 6.6.1", "values": {"volume": 26.24, "a": 6.803}, "minus_measured": {"volume": -0.07, "a": -0.006}, "volume_above_measured_percent": -0.3}, {"method": "revPBE+D3", "program": "our DFT code", "values": {"volume": 24.82, "a": 6.679}, "minus_measured": {"volume": -1.49, "a": -0.13}, "volume_above_measured_percent": -5.6, "vCPU_hours": 0.014, "longest_run": "Our DFT code, revPBE+D3 relaxation (3 atoms, 5×5×5 k-mesh, 4 steps): 4 s on 4 vCPUs (Intel Xeon)"}, {"method": "rVV10", "program": "VASP 6.6.1", "values": {"volume": 26.39, "a": 6.816}, "minus_measured": {"volume": 0.08, "a": 0.007}, "volume_above_measured_percent": 0.3}, {"method": "vdW-DF-cx", "program": "VASP 6.6.1", "values": {"volume": 26.68, "a": 6.841}, "minus_measured": {"volume": 0.37, "a": 0.032}, "volume_above_measured_percent": 1.4}, {"method": "vdW-DF2", "program": "VASP 6.6.1", "values": {"volume": 27.22, "a": 6.887}, "minus_measured": {"volume": 0.91, "a": 0.078}, "volume_above_measured_percent": 3.5}, {"method": "vdW-DF3-opt2", "program": "VASP 6.6.1", "values": {"volume": 25.95, "a": 6.778}, "minus_measured": {"volume": -0.36, "a": -0.031}, "volume_above_measured_percent": -1.3}], "meta-GGAs": [{"method": "LAK", "program": "VASP 6.6.1", "values": {"volume": 25.64, "a": 6.751}, "minus_measured": {"volume": -0.67, "a": -0.058}, "volume_above_measured_percent": -2.5}, {"method": "MS2", "program": "VASP 6.6.1", "values": {"volume": 25.68, "a": 6.755}, "minus_measured": {"volume": -0.63, "a": -0.054}, "volume_above_measured_percent": -2.4}, {"method": "OFR2", "program": "VASP 6.6.1", "values": {"volume": 25.21, "a": 6.713}, "minus_measured": {"volume": -1.1, "a": -0.096}, "volume_above_measured_percent": -4.2}, {"method": "revTPSS", "program": "VASP 6.6.1", "values": {"volume": 26.67, "a": 6.84}, "minus_measured": {"volume": 0.36, "a": 0.031}, "volume_above_measured_percent": 1.4}, {"method": "r²SCAN", "program": "our DFT code", "values": {"volume": 25.98, "a": 6.781}, "minus_measured": {"volume": -0.33, "a": -0.028}, "volume_above_measured_percent": -1.2, "vCPU_hours": 0.018, "longest_run": "Our DFT code, r²SCAN single point (3 atoms, 5×5×5 k-mesh, spin-polarised): 4 s on 4 vCPUs (Intel Xeon)"}, {"method": "r²SCAN", "program": "VASP 6.6.1", "values": {"volume": 25.83, "a": 6.768}, "minus_measured": {"volume": -0.48, "a": -0.041}, "volume_above_measured_percent": -1.8}, {"method": "r²SCAN", "program": "ABINIT 10.8.3", "values": {"volume": 26.19, "a": 6.799}, "minus_measured": {"volume": -0.12, "a": -0.01}, "volume_above_measured_percent": -0.4}, {"method": "r²SCAN+D3", "program": "our DFT code", "values": {"volume": 25.27, "a": 6.719}, "minus_measured": {"volume": -1.04, "a": -0.09}, "volume_above_measured_percent": -3.9, "vCPU_hours": 0.02, "longest_run": "Our DFT code, r²SCAN+D3 relaxation (3 atoms, 5×5×5 k-mesh, 4 steps): 5 s on 4 vCPUs (Intel Xeon)"}, {"method": "r²SCAN+D4", "program": "our DFT code", "values": {"volume": 25.8, "a": 6.765}, "minus_measured": {"volume": -0.51, "a": -0.044}, "volume_above_measured_percent": -1.9, "vCPU_hours": 0.019, "longest_run": "Our DFT code, r²SCAN+D4 relaxation (3 atoms, 5×5×5 k-mesh, 4 steps): 5 s on 4 vCPUs (Intel Xeon)"}, {"method": "r²SCAN+rVV10", "program": "our DFT code", "values": {"volume": 25.64, "a": 6.751}, "minus_measured": {"volume": -0.67, "a": -0.058}, "volume_above_measured_percent": -2.5, "vCPU_hours": 0.036, "longest_run": "Our DFT code, r²SCAN+rVV10 relaxation (3 atoms, 5×5×5 k-mesh, 4 steps): 12 s on 4 vCPUs (Intel Xeon)"}, {"method": "r²SCAN-L", "program": "VASP 6.6.1", "values": {"volume": 25.49, "a": 6.738}, "minus_measured": {"volume": -0.82, "a": -0.071}, "volume_above_measured_percent": -3.1}, {"method": "SCAN", "program": "VASP 6.6.1", "values": {"volume": 25.5, "a": 6.739}, "minus_measured": {"volume": -0.81, "a": -0.07}, "volume_above_measured_percent": -3.1}], "hybrid functionals": [{"method": "B3LYP", "program": "our DFT code", "values": {"volume": 26.76, "a": 6.848}, "minus_measured": {"volume": 0.45, "a": 0.039}, "volume_above_measured_percent": 1.7, "vCPU_hours": 0.097, "longest_run": "Our DFT code, B3LYP relaxation (3 atoms, 4×4×4 k-mesh, 4 steps): 10 s on 16 vCPUs (AMD EPYC)"}, {"method": "HSE06", "program": "our DFT code", "values": {"volume": 26.14, "a": 6.795}, "minus_measured": {"volume": -0.17, "a": -0.014}, "volume_above_measured_percent": -0.6, "vCPU_hours": 0.088, "longest_run": "Our DFT code, HSE06 single point with band energies (3 atoms, 5×5×5 k-mesh, bands at 1 k-point): 8 s on 16 vCPUs (Intel Xeon)"}, {"method": "HSE06", "program": "VASP 6.6.1", "values": {"volume": 26.27, "a": 6.806}, "minus_measured": {"volume": -0.04, "a": -0.003}, "volume_above_measured_percent": -0.2}, {"method": "HSE06+D3", "program": "our DFT code", "values": {"volume": 24.13, "a": 6.616}, "minus_measured": {"volume": -2.18, "a": -0.193}, "volume_above_measured_percent": -8.3, "vCPU_hours": 0.13, "longest_run": "Our DFT code, r²SCAN+rVV10 relaxation (3 atoms, 5×5×5 k-mesh, 4 steps): 12 s on 4 vCPUs (Intel Xeon)"}, {"method": "HSEsol", "program": "our DFT code", "values": {"volume": 25.63, "a": 6.75}, "minus_measured": {"volume": -0.68, "a": -0.059}, "volume_above_measured_percent": -2.6, "vCPU_hours": 0.1, "longest_run": "Our DFT code, HSEsol relaxation (3 atoms, 4×4×4 k-mesh, 4 steps): 15 s on 16 vCPUs (AMD EPYC)"}, {"method": "PBE0", "program": "our DFT code", "values": {"volume": 26.14, "a": 6.794}, "minus_measured": {"volume": -0.17, "a": -0.015}, "volume_above_measured_percent": -0.6, "vCPU_hours": 0.082, "longest_run": "Our DFT code, PBE0 relaxation (3 atoms, 4×4×4 k-mesh, 3 steps): 9 s on 16 vCPUs (AMD EPYC)"}, {"method": "r²SCAN0", "program": "our DFT code", "values": {"volume": 25.85, "a": 6.77}, "minus_measured": {"volume": -0.46, "a": -0.039}, "volume_above_measured_percent": -1.7, "vCPU_hours": 0.11, "longest_run": "Our DFT code, r²SCAN0 relaxation (3 atoms, 4×4×4 k-mesh, 3 steps): 11 s on 16 vCPUs (AMD EPYC)"}, {"method": "r²SCANh", "program": "our DFT code", "values": {"volume": 25.98, "a": 6.781}, "minus_measured": {"volume": -0.33, "a": -0.028}, "volume_above_measured_percent": -1.2, "vCPU_hours": 0.11, "longest_run": "Our DFT code, r²SCANh single point with band energies (3 atoms, 5×5×5 k-mesh, bands at 1 k-point): 12 s on 16 vCPUs (AMD EPYC)"}]}}